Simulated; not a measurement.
{"formula": "Ca2N", "space_group": "R-3m", "property": "cell", "units": {"volume": "Å³ per atom", "a": "Å", "c": "Å"}, "notes": ["The measured volume is a single paper's, mostly at room temperature, and other papers' can differ from it by 1 or 2%.", "A calculated cell leaves out zero-point and thermal expansion, unless its method names them.", "The starting structure is a measured one from the Crystallography Open Database, with 3 atoms in the primitive cell.", "A method without structure_from relaxed the crystal itself. Its time sums all of its runs on this crystal, with any search of magnetic orders. A method with structure_from starts from that ground state, whose runs its time leaves out, and so does one with relaxed_again_from, which then relaxes the crystal by its own method. Runs on elements and free atoms, which many crystals share, are mostly left out too. Machines differ, so like runs' times can differ severalfold. K-points are counted before symmetry."], "measured": [{"quantity": "volume", "value": 24.02, "conditions": "at 298 K", "source": "Baker et al., Acta Crystallographica E, 2001; COD 2200084"}, {"quantity": "a", "value": 3.627, "conditions": "at 298 K", "source": "Baker et al., Acta Crystallographica E, 2001; COD 2200084"}, {"quantity": "c", "value": 18.972, "conditions": "at 298 K", "source": "Baker et al., Acta Crystallographica E, 2001; COD 2200084"}], "calculated": {"the local density approximation": [{"method": "LDA", "program": "our DFT code", "values": {"volume": 22.21, "a": 3.507, "c": 18.766}, "minus_measured": {"volume": -1.81, "a": -0.12, "c": -0.206}, "volume_above_measured_percent": -7.5, "vCPU_hours": 0.073, "longest_run": "Our DFT code, LDA relaxation (3 atoms, 4,000 k-points, 5 steps): 10 s on 16 vCPUs (AMD EPYC)"}], "GGAs": [{"method": "AM05", "program": "VASP 6.6.1", "values": {"volume": 23.36, "a": 3.563, "c": 19.123}, "minus_measured": {"volume": -0.66, "a": -0.064, "c": 0.151}, "volume_above_measured_percent": -2.7}, {"method": "BLYP", "program": "our DFT code", "values": {"volume": 24.63, "a": 3.635, "c": 19.374}, "minus_measured": {"volume": 0.61, "a": 0.008, "c": 0.402}, "volume_above_measured_percent": 2.6, "vCPU_hours": 0.041, "longest_run": "Our DFT code, BLYP relaxation (3 atoms, 2,916 k-points, 5 steps): 12 s on 4 vCPUs (AMD EPYC)"}, {"method": "PBE", "program": "our DFT code", "values": {"volume": 24.07, "a": 3.604, "c": 19.256}, "minus_measured": {"volume": 0.05, "a": -0.023, "c": 0.284}, "volume_above_measured_percent": 0.2, "vCPU_hours": 0.046, "longest_run": "Our DFT code, PBE relaxation (3 atoms, 2,916 k-points, 5 steps): 11 s on 4 vCPUs (AMD EPYC)"}, {"method": "PBEsol", "program": "our DFT code", "values": {"volume": 23.19, "a": 3.557, "c": 19.052}, "minus_measured": {"volume": -0.83, "a": -0.07, "c": 0.08}, "volume_above_measured_percent": -3.4, "vCPU_hours": 0.042, "longest_run": "Our DFT code, PBEsol relaxation (3 atoms, 3,200 k-points, 5 steps): 13 s on 4 vCPUs (AMD EPYC)"}, {"method": "revPBE", "program": "our DFT code", "values": {"volume": 24.79, "a": 3.638, "c": 19.47}, "minus_measured": {"volume": 0.77, "a": 0.011, "c": 0.498}, "volume_above_measured_percent": 3.2, "vCPU_hours": 0.059, "longest_run": "Our DFT code, revPBE relaxation (3 atoms, 2,916 k-points, 5 steps): 22 s on 4 vCPUs (AMD EPYC)"}, {"method": "RPBE", "program": "our DFT code", "values": {"volume": 25.02, "a": 3.649, "c": 19.527}, "minus_measured": {"volume": 1.0, "a": 0.022, "c": 0.555}, "volume_above_measured_percent": 4.2, "vCPU_hours": 0.057, "longest_run": "Our DFT code, RPBE relaxation (3 atoms, 2,916 k-points, 5 steps): 19 s on 4 vCPUs (AMD EPYC)"}], "GGAs with dispersion forces": [{"method": "BEEF-vdW", "program": "VASP 6.6.1", "values": {"volume": 24.26, "a": 3.617, "c": 19.267}, "minus_measured": {"volume": 0.24, "a": -0.01, "c": 0.295}, "volume_above_measured_percent": 1.0}, {"method": "optB86b-vdW", "program": "VASP 6.6.1", "values": {"volume": 23.25, "a": 3.569, "c": 18.969}, "minus_measured": {"volume": -0.77, "a": -0.058, "c": -0.003}, "volume_above_measured_percent": -3.2}, {"method": "optB88-vdW", "program": "VASP 6.6.1", "values": {"volume": 23.32, "a": 3.575, "c": 18.961}, "minus_measured": {"volume": -0.7, "a": -0.052, "c": -0.011}, "volume_above_measured_percent": -2.9}, {"method": "PBE+D3", "program": "our DFT code", "values": {"volume": 22.93, "a": 3.562, "c": 18.78}, "minus_measured": {"volume": -1.09, "a": -0.065, "c": -0.192}, "volume_above_measured_percent": -4.5, "vCPU_hours": 0.071, "longest_run": "Our DFT code, PBE+D3 relaxation (3 atoms, 4,000 k-points, 5 steps): 8 s on 16 vCPUs (AMD EPYC)"}, {"method": "rev-vdW-DF2", "program": "VASP 6.6.1", "values": {"volume": 23.31, "a": 3.573, "c": 18.983}, "minus_measured": {"volume": -0.71, "a": -0.054, "c": 0.011}, "volume_above_measured_percent": -2.9}, {"method": "revPBE+D3", "program": "our DFT code", "values": {"volume": 22.7, "a": 3.558, "c": 18.641}, "minus_measured": {"volume": -1.32, "a": -0.069, "c": -0.331}, "volume_above_measured_percent": -5.5, "vCPU_hours": 0.079, "longest_run": "Our DFT code, revPBE+D3 relaxation (3 atoms, 4,000 k-points, 5 steps): 11 s on 16 vCPUs (AMD EPYC)"}, {"method": "rVV10", "program": "VASP 6.6.1", "values": {"volume": 23.73, "a": 3.603, "c": 19.004}, "minus_measured": {"volume": -0.29, "a": -0.024, "c": 0.032}, "volume_above_measured_percent": -1.2}, {"method": "vdW-DF-cx", "program": "VASP 6.6.1", "values": {"volume": 23.22, "a": 3.563, "c": 19.008}, "minus_measured": {"volume": -0.8, "a": -0.064, "c": 0.036}, "volume_above_measured_percent": -3.3}, {"method": "vdW-DF2", "program": "VASP 6.6.1", "values": {"volume": 24.43, "a": 3.64, "c": 19.162}, "minus_measured": {"volume": 0.41, "a": 0.013, "c": 0.19}, "volume_above_measured_percent": 1.7}, {"method": "vdW-DF3-opt2", "program": "VASP 6.6.1", "values": {"volume": 23.16, "a": 3.565, "c": 18.939}, "minus_measured": {"volume": -0.86, "a": -0.062, "c": -0.033}, "volume_above_measured_percent": -3.6}], "meta-GGAs": [{"method": "LAK", "program": "VASP 6.6.1", "values": {"volume": 24.27, "a": 3.609, "c": 19.364}, "minus_measured": {"volume": 0.25, "a": -0.018, "c": 0.392}, "volume_above_measured_percent": 1.0}, {"method": "MS2", "program": "VASP 6.6.1", "values": {"volume": 23.85, "a": 3.592, "c": 19.21}, "minus_measured": {"volume": -0.17, "a": -0.035, "c": 0.238}, "volume_above_measured_percent": -0.7}, {"method": "OFR2", "program": "VASP 6.6.1", "values": {"volume": 23.36, "a": 3.571, "c": 19.045}, "minus_measured": {"volume": -0.66, "a": -0.056, "c": 0.073}, "volume_above_measured_percent": -2.7}, {"method": "revTPSS", "program": "VASP 6.6.1", "values": {"volume": 23.92, "a": 3.599, "c": 19.195}, "minus_measured": {"volume": -0.1, "a": -0.028, "c": 0.223}, "volume_above_measured_percent": -0.4}, {"method": "r²SCAN", "program": "our DFT code", "values": {"volume": 23.97, "a": 3.59, "c": 19.322}, "minus_measured": {"volume": -0.05, "a": -0.037, "c": 0.35}, "volume_above_measured_percent": -0.2, "vCPU_hours": 0.074, "longest_run": "Our DFT code, r²SCAN relaxation (3 atoms, 578 k-points, spin-polarised, 6 steps): 10 s on 4 vCPUs (AMD EPYC)"}, {"method": "r²SCAN", "program": "VASP 6.6.1", "values": {"volume": 23.92, "a": 3.589, "c": 19.301}, "minus_measured": {"volume": -0.1, "a": -0.038, "c": 0.329}, "volume_above_measured_percent": -0.4}, {"method": "r²SCAN+D3", "program": "our DFT code", "values": {"volume": 23.42, "a": 3.571, "c": 19.082}, "minus_measured": {"volume": -0.6, "a": -0.056, "c": 0.11}, "volume_above_measured_percent": -2.5, "vCPU_hours": 0.072, "longest_run": "Our DFT code, r²SCAN+D3 single point with band energies (3 atoms, 722 k-points, bands at 300 k-points): 12 s on 4 vCPUs (AMD EPYC)"}, {"method": "r²SCAN+D4", "program": "our DFT code", "values": {"volume": 23.76, "a": 3.583, "c": 19.234}, "minus_measured": {"volume": -0.26, "a": -0.044, "c": 0.262}, "volume_above_measured_percent": -1.1, "vCPU_hours": 0.088, "longest_run": "Our DFT code, r²SCAN+D4 relaxation (3 atoms, 578 k-points, spin-polarised, 6 steps): 12 s on 4 vCPUs (AMD EPYC)"}, {"method": "r²SCAN+rVV10", "program": "our DFT code", "values": {"volume": 23.68, "a": 3.58, "c": 19.207}, "minus_measured": {"volume": -0.34, "a": -0.047, "c": 0.235}, "volume_above_measured_percent": -1.4, "vCPU_hours": 0.057, "longest_run": "Our DFT code, r²SCAN+rVV10 relaxation (3 atoms, 3,200 k-points, 5 steps): 24 s on 4 vCPUs (Intel Xeon 6975P-C)"}, {"method": "SCAN", "program": "VASP 6.6.1", "values": {"volume": 23.74, "a": 3.583, "c": 19.222}, "minus_measured": {"volume": -0.28, "a": -0.044, "c": 0.25}, "volume_above_measured_percent": -1.1}, {"method": "r²SCAN+rVV10, at 300 K with vibrations", "program": "Our DFT code; the learned potential PET-OMAD; the learned potential PET-MAD; the learned potential PET-OMat", "structure_from": "r²SCAN+rVV10", "calculation": "quasi-harmonic phonons", "notes": ["Learned potentials only chose its wavevectors and screened its stability."], "values": {"volume": 23.97}, "details": {"volume": "and 23.68 without them"}, "minus_measured": {"volume": -0.05}, "vCPU_hours": 9.4, "longest_run": "Our DFT code, r²SCAN+rVV10 single point (15 atoms, 90 k-points): 37 s on 16 vCPUs (AMD EPYC)"}], "hybrid functionals": [{"method": "B3LYP", "program": "our DFT code", "values": {"volume": 24.46, "a": 3.62, "c": 19.397}, "minus_measured": {"volume": 0.44, "a": -0.007, "c": 0.425}, "volume_above_measured_percent": 1.9, "vCPU_hours": 0.57, "longest_run": "Our DFT code, B3LYP relaxation (3 atoms, 432 k-points, 5 steps): 1.9 min on 16 vCPUs (AMD EPYC)"}, {"method": "HSE06+D3", "program": "our DFT code", "values": {"volume": 22.56, "a": 3.542, "c": 18.692}, "minus_measured": {"volume": -1.46, "a": -0.085, "c": -0.28}, "volume_above_measured_percent": -6.1, "vCPU_hours": 0.65, "longest_run": "Our DFT code, HSE06+D3 relaxation (3 atoms, 432 k-points, 7 steps): 2.2 min on 16 vCPUs (AMD EPYC)"}, {"method": "HSEsol", "program": "our DFT code", "values": {"volume": 23.47, "a": 3.565, "c": 19.198}, "minus_measured": {"volume": -0.55, "a": -0.062, "c": 0.226}, "volume_above_measured_percent": -2.3, "vCPU_hours": 0.77, "longest_run": "Our DFT code, HSEsol relaxation (3 atoms, 432 k-points, 6 steps): 2.6 min on 16 vCPUs (AMD EPYC)"}, {"method": "PBE0", "program": "our DFT code", "values": {"volume": 24.12, "a": 3.598, "c": 19.362}, "minus_measured": {"volume": 0.1, "a": -0.029, "c": 0.39}, "volume_above_measured_percent": 0.4, "vCPU_hours": 0.58, "longest_run": "Our DFT code, PBE0 relaxation (3 atoms, 432 k-points, 6 steps): 1.9 min on 16 vCPUs (AMD EPYC)"}, {"method": "r²SCAN0", "program": "our DFT code", "values": {"volume": 24.08, "a": 3.593, "c": 19.386}, "minus_measured": {"volume": 0.06, "a": -0.034, "c": 0.414}, "volume_above_measured_percent": 0.3, "vCPU_hours": 1.1, "longest_run": "Our DFT code, r²SCAN0 relaxation (3 atoms, 432 k-points, 6 steps): 3.7 min on 16 vCPUs (AMD EPYC)"}, {"method": "r²SCANh", "program": "our DFT code", "values": {"volume": 24.02, "a": 3.593, "c": 19.336}, "minus_measured": {"volume": 0.0, "a": -0.034, "c": 0.364}, "volume_above_measured_percent": 0.0, "vCPU_hours": 0.4, "longest_run": "Our DFT code, r²SCANh relaxation (3 atoms, 432 k-points, 4 steps): 72 s on 16 vCPUs (AMD EPYC)"}]}, "without_a_value": [{"methods": ["AFQMC on the volume"], "why": "Our set-up doesn't run it: As it's set up here, AFQMC walks closed shells at one k-point, so it takes only an insulator without moments, and this crystal isn't one."}]}